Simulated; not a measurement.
{"formula": "CuH", "space_group": "P6_3mc", "property": "stiffness", "units": {"bulk modulus": "GPa"}, "notes": ["Crystals usually soften as they warm, so a modulus that is measured at room temperature tends to lie below the true one at 0 K.", "The starting structure is a measured one from the Crystallography Open Database, with 4 atoms in the primitive cell.", "A method without structure_from relaxed the crystal itself. Its time sums all of its runs on this crystal, with any search of magnetic orders. A method with structure_from starts from that ground state, whose runs its time leaves out, and so does one with relaxed_again_from, which then relaxes the crystal by its own method. Runs on elements and free atoms, which many crystals share, are mostly left out too. Machines differ, so like runs' times can differ severalfold. K-points are counted before symmetry."], "measured": [{"quantity": "bulk modulus", "value": 72, "conditions": "from a Murnaghan equation of state", "source": "quoted by Donnerer et al., The Journal of Chemical Physics, 2013"}], "calculated": {"the local density approximation": [{"method": "LDA", "program": "our DFT code", "structure_from": "LDA", "calculation": "small strains", "values": {"bulk modulus": 141}, "minus_measured": {"bulk modulus": 69}, "vCPU_hours": 0.033, "longest_run": "Our DFT code, LDA relaxation in a fixed cell for the elastic constants (4 atoms, 2,250 k-points, 3 steps): 10 s on 4 vCPUs (AMD EPYC)"}], "GGAs": [{"method": "AM05", "program": "VASP 6.6.1", "structure_from": "AM05", "calculation": "small strains", "values": {"bulk modulus": 125}, "minus_measured": {"bulk modulus": 53}}, {"method": "BLYP", "program": "our DFT code", "structure_from": "BLYP", "calculation": "small strains", "values": {"bulk modulus": 90.8}, "minus_measured": {"bulk modulus": 18.8}, "vCPU_hours": 0.031, "longest_run": "Our DFT code, BLYP relaxation in a fixed cell for the elastic constants (4 atoms, 1,764 k-points, 3 steps): 10 s on 4 vCPUs (AMD EPYC)"}, {"method": "PBE", "program": "our DFT code", "structure_from": "PBE", "calculation": "small strains", "values": {"bulk modulus": 110}, "minus_measured": {"bulk modulus": 38}, "vCPU_hours": 0.029, "longest_run": "Our DFT code, PBE relaxation in a fixed cell for the elastic constants (4 atoms, 1,764 k-points, 3 steps): 9 s on 4 vCPUs (AMD EPYC)"}, {"method": "PBEsol", "program": "our DFT code", "structure_from": "PBEsol", "calculation": "small strains", "values": {"bulk modulus": 128}, "minus_measured": {"bulk modulus": 56}, "vCPU_hours": 0.031, "longest_run": "Our DFT code, PBEsol relaxation in a fixed cell for the elastic constants (4 atoms, 2,025 k-points, 3 steps): 10 s on 4 vCPUs (AMD EPYC)"}, {"method": "PBEsol, Reuss's bound at 300 K, on the crystal relaxed again in that", "program": "Our DFT code; the learned potential PET-OMAD; the learned potential PET-MAD; the learned potential PET-OMat", "relaxed_again_from": "r²SCAN", "calculation": "quasi-harmonic phonons", "notes": ["Learned potentials only chose its wavevectors and screened its stability."], "values": {"bulk modulus": 111}, "details": {"bulk modulus": "and 127.6 at 0 K without vibrations"}, "minus_measured": {"bulk modulus": 39}, "vCPU_hours": 4.4, "longest_run": "Our DFT code, PBEsol single point (16 atoms, 420 k-points): 32 s on 16 vCPUs (Intel Xeon)", "notes_on_the_results": {"notes": ["In DFT the crystal is stable at the wavevectors that were calculated, near the volume that zero-point motion gives it. It is stable throughout the zone in the learned potential PET-MAD, on a structure that the potential relaxed and DFT didn't. But in the learned potentials PET-OMAD and PET-OMat, which relax the structure in place of DFT, the crystal gives way to a deformation that keeps its symmetry in PET-OMAD, and has an imaginary mode of 12i cm⁻¹ at rest or under a slight strain in PET-OMat."]}}, {"method": "revPBE", "program": "our DFT code", "structure_from": "revPBE", "calculation": "small strains", "values": {"bulk modulus": 101}, "minus_measured": {"bulk modulus": 29}, "vCPU_hours": 0.029, "longest_run": "Our DFT code, revPBE relaxation in a fixed cell for the elastic constants (4 atoms, 1,764 k-points, 3 steps): 9 s on 4 vCPUs (AMD EPYC)"}, {"method": "RPBE", "program": "our DFT code", "structure_from": "RPBE", "calculation": "small strains", "values": {"bulk modulus": 98.0}, "minus_measured": {"bulk modulus": 26.0}, "vCPU_hours": 0.03, "longest_run": "Our DFT code, RPBE relaxation in a fixed cell for the elastic constants (4 atoms, 1,764 k-points, 3 steps): 10 s on 4 vCPUs (AMD EPYC)"}], "GGAs with dispersion forces": [{"method": "BEEF-vdW", "program": "VASP 6.6.1", "structure_from": "BEEF-vdW", "calculation": "small strains", "values": {"bulk modulus": 94.3}, "minus_measured": {"bulk modulus": 22.3}}, {"method": "optB86b-vdW", "program": "VASP 6.6.1", "structure_from": "optB86b-vdW", "calculation": "small strains", "values": {"bulk modulus": 113}, "minus_measured": {"bulk modulus": 41}}, {"method": "optB88-vdW", "program": "VASP 6.6.1", "structure_from": "optB88-vdW", "calculation": "small strains", "values": {"bulk modulus": 106}, "minus_measured": {"bulk modulus": 34}}, {"method": "PBE+D3", "program": "our DFT code", "structure_from": "PBE+D3", "calculation": "small strains", "values": {"bulk modulus": 126}, "minus_measured": {"bulk modulus": 54}, "vCPU_hours": 0.031, "longest_run": "Our DFT code, PBE+D3 relaxation in a fixed cell for the elastic constants (4 atoms, 2,025 k-points, 3 steps): 10 s on 4 vCPUs (AMD EPYC)"}, {"method": "rev-vdW-DF2", "program": "VASP 6.6.1", "structure_from": "rev-vdW-DF2", "calculation": "small strains", "values": {"bulk modulus": 111}, "minus_measured": {"bulk modulus": 39}}, {"method": "revPBE+D3", "program": "our DFT code", "structure_from": "revPBE+D3", "calculation": "small strains", "values": {"bulk modulus": 134}, "minus_measured": {"bulk modulus": 62}, "vCPU_hours": 0.029, "longest_run": "Our DFT code, revPBE+D3 relaxation in a fixed cell for the elastic constants (4 atoms, 2,025 k-points, 3 steps): 9 s on 4 vCPUs (AMD EPYC)"}, {"method": "rVV10", "program": "VASP 6.6.1", "structure_from": "rVV10", "calculation": "small strains", "values": {"bulk modulus": 104}, "minus_measured": {"bulk modulus": 32}}, {"method": "vdW-DF-cx", "program": "VASP 6.6.1", "structure_from": "vdW-DF-cx", "calculation": "small strains", "values": {"bulk modulus": 119}, "minus_measured": {"bulk modulus": 47}}, {"method": "vdW-DF2", "program": "VASP 6.6.1", "structure_from": "vdW-DF2", "calculation": "small strains", "values": {"bulk modulus": 78.3}, "minus_measured": {"bulk modulus": 6.3}}, {"method": "vdW-DF3-opt2", "program": "VASP 6.6.1", "structure_from": "vdW-DF3-opt2", "calculation": "small strains", "values": {"bulk modulus": 112}, "minus_measured": {"bulk modulus": 40}}], "meta-GGAs": [{"method": "LAK", "program": "VASP 6.6.1", "structure_from": "LAK", "calculation": "small strains", "values": {"bulk modulus": 97.4}, "minus_measured": {"bulk modulus": 25.4}}, {"method": "MS2", "program": "VASP 6.6.1", "structure_from": "MS2", "calculation": "small strains", "values": {"bulk modulus": 121}, "minus_measured": {"bulk modulus": 49}}, {"method": "OFR2", "program": "VASP 6.6.1", "structure_from": "OFR2", "calculation": "small strains", "values": {"bulk modulus": 124}, "minus_measured": {"bulk modulus": 52}}, {"method": "revTPSS", "program": "VASP 6.6.1", "structure_from": "revTPSS", "calculation": "small strains", "values": {"bulk modulus": 124}, "minus_measured": {"bulk modulus": 52}}, {"method": "r²SCAN", "program": "our DFT code", "structure_from": "r²SCAN", "calculation": "small strains", "values": {"bulk modulus": 119}, "minus_measured": {"bulk modulus": 47}, "vCPU_hours": 0.069, "longest_run": "Our DFT code, r²SCAN relaxation in a fixed cell for the elastic constants (4 atoms, 2,025 k-points, 3 steps): 7 s on 16 vCPUs (AMD EPYC)"}, {"method": "r²SCAN", "program": "VASP 6.6.1", "structure_from": "r²SCAN", "calculation": "small strains", "values": {"bulk modulus": 119}, "minus_measured": {"bulk modulus": 47}}, {"method": "r²SCAN+D3", "program": "our DFT code", "structure_from": "r²SCAN+D3", "calculation": "small strains", "values": {"bulk modulus": 127}, "minus_measured": {"bulk modulus": 55}, "vCPU_hours": 0.073, "longest_run": "Our DFT code, r²SCAN+D3 relaxation in a fixed cell for the elastic constants (4 atoms, 2,025 k-points, 3 steps): 7 s on 16 vCPUs (AMD EPYC)"}, {"method": "r²SCAN+D4", "program": "our DFT code", "structure_from": "r²SCAN+D4", "calculation": "small strains", "values": {"bulk modulus": 120}, "minus_measured": {"bulk modulus": 48}, "vCPU_hours": 0.083, "longest_run": "Our DFT code, r²SCAN+D4 relaxation in a fixed cell for the elastic constants (4 atoms, 2,025 k-points, 3 steps): 8 s on 16 vCPUs (AMD EPYC)"}, {"method": "r²SCAN+rVV10", "program": "our DFT code", "structure_from": "r²SCAN+rVV10", "calculation": "small strains", "values": {"bulk modulus": 124}, "minus_measured": {"bulk modulus": 52}, "vCPU_hours": 0.064, "longest_run": "Our DFT code, r²SCAN+rVV10 relaxation in a fixed cell for the elastic constants (4 atoms, 2,025 k-points, 3 steps): 6 s on 16 vCPUs (AMD EPYC)"}, {"method": "r²SCAN, Reuss's bound at 300 K", "program": "Our DFT code; the learned potential PET-OMAD; the learned potential PET-MAD; the learned potential PET-OMat", "structure_from": "r²SCAN", "calculation": "quasi-harmonic phonons", "notes": ["Learned potentials only chose its wavevectors and screened its stability."], "caution": "Some of these results are doubtful; see the notes after them.", "values": {"bulk modulus": 103}, "details": {"bulk modulus": "and 118.1 at 0 K without vibrations"}, "minus_measured": {"bulk modulus": 31}, "vCPU_hours": 5.9, "longest_run": "Our DFT code, r²SCAN single point (16 atoms, 448 k-points): 38 s on 16 vCPUs (Intel Xeon)", "notes_on_the_results": {"notes": ["In DFT the crystal is stable at the wavevectors that were calculated, near the volume that zero-point motion gives it. It is stable throughout the zone in the learned potential PET-MAD, on a structure that the potential relaxed and DFT didn't. But in the learned potentials PET-OMAD and PET-OMat, which relax the structure in place of DFT, the crystal has imaginary modes of 67i and 12i cm⁻¹ at rest or under a slight strain."]}}, {"method": "SCAN", "program": "VASP 6.6.1", "structure_from": "SCAN", "calculation": "small strains", "values": {"bulk modulus": 121}, "minus_measured": {"bulk modulus": 49}}], "hybrid functionals": [{"method": "B3LYP", "program": "our DFT code", "structure_from": "B3LYP", "calculation": "small strains in a hybrid", "notes": ["Our DFT code strained the relaxed crystal in B3LYP. Its stresses are corrected for a coarse k-mesh by runs of r²SCAN."], "values": {"bulk modulus": 89.0}, "minus_measured": {"bulk modulus": 17.0}, "vCPU_hours": 0.27, "longest_run": "Our DFT code, B3LYP relaxation in a fixed cell for the elastic constants (4 atoms, 320 k-points, 3 steps): 11 s on 16 vCPUs (AMD EPYC)"}, {"method": "HSE06", "program": "our DFT code", "structure_from": "HSE06", "calculation": "small strains in HSE06", "notes": ["Our DFT code strained the relaxed crystal in HSE06. Its stresses are corrected for a coarse k-mesh by runs of r²SCAN."], "values": {"bulk modulus": 103}, "minus_measured": {"bulk modulus": 31}, "vCPU_hours": 0.3, "longest_run": "Our DFT code, HSE06 relaxation in a fixed cell for the elastic constants (4 atoms, 320 k-points, 3 steps): 13 s on 16 vCPUs (Intel Xeon)"}, {"method": "HSE06+D3", "program": "our DFT code", "structure_from": "HSE06+D3", "calculation": "small strains in HSE06", "notes": ["Our DFT code strained the relaxed crystal in HSE06+D3. Its stresses are corrected for a coarse k-mesh by runs of r²SCAN+rVV10."], "values": {"bulk modulus": 123}, "minus_measured": {"bulk modulus": 51}, "vCPU_hours": 0.28, "longest_run": "Our DFT code, HSE06+D3 relaxation in a fixed cell for the elastic constants (4 atoms, 320 k-points, 3 steps): 12 s on 16 vCPUs (Intel Xeon)"}, {"method": "HSEsol", "program": "our DFT code", "structure_from": "HSEsol", "calculation": "small strains in a hybrid", "notes": ["Our DFT code strained the relaxed crystal in HSEsol. Its stresses are corrected for a coarse k-mesh by runs of r²SCAN."], "values": {"bulk modulus": 117}, "minus_measured": {"bulk modulus": 45}, "vCPU_hours": 0.59, "longest_run": "Our DFT code, HSEsol relaxation in a fixed cell for the elastic constants (4 atoms, 320 k-points, 3 steps): 32 s on 16 vCPUs (AMD EPYC)"}, {"method": "PBE0", "program": "our DFT code", "structure_from": "PBE0", "calculation": "small strains in a hybrid", "notes": ["Our DFT code strained the relaxed crystal in PBE0. Its stresses are corrected for a coarse k-mesh by runs of r²SCAN."], "values": {"bulk modulus": 104}, "minus_measured": {"bulk modulus": 32}, "vCPU_hours": 0.43, "longest_run": "Our DFT code, PBE0 relaxation in a fixed cell for the elastic constants (4 atoms, 320 k-points, 3 steps): 25 s on 16 vCPUs (Intel Xeon)"}, {"method": "r²SCAN0", "program": "our DFT code", "structure_from": "r²SCAN0", "calculation": "small strains in a hybrid", "notes": ["Our DFT code strained the relaxed crystal in r²SCAN0. Its stresses are corrected for a coarse k-mesh by runs of r²SCAN."], "values": {"bulk modulus": 108}, "minus_measured": {"bulk modulus": 36}, "vCPU_hours": 0.3, "longest_run": "Our DFT code, r²SCAN0 relaxation in a fixed cell for the elastic constants (4 atoms, 320 k-points, 3 steps): 10 s on 16 vCPUs (AMD EPYC)"}, {"method": "r²SCANh", "program": "our DFT code", "structure_from": "r²SCANh", "calculation": "small strains in a hybrid", "notes": ["Our DFT code strained the relaxed crystal in r²SCANh. Its stresses are corrected for a coarse k-mesh by runs of r²SCAN."], "values": {"bulk modulus": 115}, "minus_measured": {"bulk modulus": 43}, "vCPU_hours": 0.3, "longest_run": "Our DFT code, r²SCANh relaxation in a fixed cell for the elastic constants (4 atoms, 320 k-points, 3 steps): 13 s on 16 vCPUs (Intel Xeon)"}], "the RPA": [{"method": "RPA", "program": "VASP 6.6.1; our DFT code", "structure_from": "r²SCAN", "calculation": "the RPA on the bulk modulus", "uncertainty_of_the_calculation": {"bulk modulus": 9}, "values": {"bulk modulus": 121}, "minus_measured": {"bulk modulus": 49}}]}, "without_a_value": [{"methods": ["AFQMC on the volume, on r²SCAN in our DFT code"], "why": "It ran, and gave no value of this that we count. Its report says: The three energies give 8.1 ± 0.2 Å³ per atom and a bulk modulus of 118 ± 17 GPa, which are too unsure to count as values."}, {"methods": ["quasi-harmonic phonons in a learned potential (potential: PET-MAD), on r²SCAN in our DFT code"], "why": "It ran, and gave no value of this that we count."}, {"methods": ["quasi-harmonic phonons in a learned potential (potential: PET-OMAD), on r²SCAN in our DFT code"], "why": "It ran, and gave no value of this that we count. Its report says: Thermal expansion, quasi-harmonic to first order, in the learned potential PET-OMAD, which learned PBEsol: not settled, since on a structure that the potential relaxed and DFT didn't, the crystal's phonons, averaged over its pulls and pushes, have an imaginary mode of 49i cm⁻¹ at q = (0.30, 0.27, 0.04), which has 99% of its kinetic energy on Cu. It may be unstable, or turn so under a slight strain, but a potential can also invent such a mode."}, {"methods": ["quasi-harmonic phonons in a learned potential (potential: PET-OMat), on r²SCAN in our DFT code"], "why": "It ran, and gave no value of this that we count. Its report says: Thermal expansion, quasi-harmonic to first order, in the learned potential PET-OMat, which learned PBE: not settled, since on a structure that the potential relaxed and DFT didn't, the crystal's phonons, averaged over its pulls and pushes, have an imaginary mode of 19i cm⁻¹ at q = (0.27, 0.25, 0.04), which has 99% of its kinetic energy on Cu. It may be unstable, or turn so under a slight strain, but a potential can also invent such a mode."}]}